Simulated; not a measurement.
{"formula": "InP", "space_group": "F-43m", "property": "cell", "units": {"volume": "Å³ per atom", "a": "Å"}, "notes": ["The measured volume is a single paper's, mostly at room temperature, and other papers' can differ from it by 1 or 2%.", "A calculated cell leaves out zero-point and thermal expansion, unless its method names them.", "The starting structure is a measured one from the Crystallography Open Database, with 2 atoms in the primitive cell.", "A method without structure_from relaxed the crystal itself. Its time sums all of its runs on this crystal, with any search of magnetic orders. A method with structure_from starts from that ground state, whose runs its time leaves out, and so does one with relaxed_again_from, which then relaxes the crystal by its own method. Runs on elements and free atoms, which many crystals share, are mostly left out too. Machines differ, so like runs' times can differ severalfold. K-points are counted before symmetry."], "measured": [{"quantity": "volume", "value": 25.27, "conditions": "at an unlisted temperature", "source": "Wyckoff, Crystal Structures, volume 1, 1963; COD 9008852"}, {"quantity": "a", "value": 5.869, "conditions": "at an unlisted temperature", "source": "Wyckoff, Crystal Structures, volume 1, 1963; COD 9008852"}], "calculated": {"learned potentials": [{"method": "MACE-MPA-0 (a learned potential that was trained on PBE), at its own relaxed structure and not DFT's", "program": "UPET 0.3.1; MACE 0.3.16; ASE 3.30", "calculation": "a look by learned potentials", "values": {"volume": 26.72}, "minus_measured": {"volume": 1.45}, "vCPU_hours": 0.18, "longest_run": "The learned potentials MACE-MPA-0, PET-MAD, PET-OMat and PET-OMATPES, relaxation in each (8 atoms): 30 s on 4 vCPUs (AMD EPYC)", "time_is_shared_with": ["PET-MAD", "PET-OMATPES", "PET-OMat"]}, {"method": "PET-MAD (a learned potential that was trained on r²SCAN), at its own relaxed structure and not DFT's", "program": "UPET 0.3.1; MACE 0.3.16; ASE 3.30", "calculation": "a look by learned potentials", "values": {"volume": 25.72}, "minus_measured": {"volume": 0.45}, "vCPU_hours": 0.18, "longest_run": "The learned potentials MACE-MPA-0, PET-MAD, PET-OMat and PET-OMATPES, relaxation in each (8 atoms): 30 s on 4 vCPUs (AMD EPYC)", "time_is_shared_with": ["PET-OMATPES", "PET-OMat", "MACE-MPA-0"]}, {"method": "PET-OMat (a learned potential that was trained on PBE), at its own relaxed structure and not DFT's", "program": "UPET 0.3.1; MACE 0.3.16; ASE 3.30", "calculation": "a look by learned potentials", "values": {"volume": 26.45}, "minus_measured": {"volume": 1.18}, "vCPU_hours": 0.18, "longest_run": "The learned potentials MACE-MPA-0, PET-MAD, PET-OMat and PET-OMATPES, relaxation in each (8 atoms): 30 s on 4 vCPUs (AMD EPYC)", "time_is_shared_with": ["PET-MAD", "PET-OMATPES", "MACE-MPA-0"]}, {"method": "PET-OMATPES (a learned potential that was trained on r²SCAN), at its own relaxed structure and not DFT's", "program": "UPET 0.3.1; MACE 0.3.16; ASE 3.30", "calculation": "a look by learned potentials", "values": {"volume": 25.75}, "minus_measured": {"volume": 0.48}, "vCPU_hours": 0.18, "longest_run": "The learned potentials MACE-MPA-0, PET-MAD, PET-OMat and PET-OMATPES, relaxation in each (8 atoms): 30 s on 4 vCPUs (AMD EPYC)", "time_is_shared_with": ["PET-MAD", "PET-OMat", "MACE-MPA-0"]}], "the local density approximation": [{"method": "LDA", "program": "our DFT code", "values": {"volume": 24.72, "a": 5.826}, "minus_measured": {"volume": -0.55, "a": -0.043}, "volume_above_measured_percent": -2.2, "vCPU_hours": 0.0089, "longest_run": "Our DFT code, LDA relaxation (2 atoms, 7×7×7 k-mesh, 4 steps): 2 s on 4 vCPUs (Intel Xeon)"}], "GGAs": [{"method": "AM05", "program": "VASP 6.6.1", "values": {"volume": 25.5, "a": 5.886}, "minus_measured": {"volume": 0.23, "a": 0.017}, "volume_above_measured_percent": 0.9}, {"method": "BLYP", "program": "our DFT code", "values": {"volume": 27.99, "a": 6.073}, "minus_measured": {"volume": 2.72, "a": 0.204}, "volume_above_measured_percent": 10.8, "vCPU_hours": 0.043, "longest_run": "Our DFT code, BLYP relaxation (2 atoms, 16×16×16 k-mesh, 4 steps): 17 s on 4 vCPUs (Intel Xeon)"}, {"method": "PBE", "program": "VASP 6.6.1", "values": {"volume": 26.42, "a": 5.957}, "minus_measured": {"volume": 1.15, "a": 0.088}, "volume_above_measured_percent": 4.6}, {"method": "PBE", "program": "our DFT code", "values": {"volume": 26.45, "a": 5.959}, "minus_measured": {"volume": 1.18, "a": 0.09}, "volume_above_measured_percent": 4.7, "vCPU_hours": 0.034, "longest_run": "Our DFT code, PBE relaxation (2 atoms, 7×7×7 k-mesh, 4 steps): 11 s on 4 vCPUs (Intel Xeon)"}, {"method": "PBEsol", "program": "our DFT code", "values": {"volume": 25.39, "a": 5.878}, "minus_measured": {"volume": 0.12, "a": 0.009}, "volume_above_measured_percent": 0.5, "vCPU_hours": 0.011, "longest_run": "Our DFT code, PBEsol relaxation (2 atoms, 7×7×7 k-mesh, 4 steps): 3 s on 4 vCPUs (Intel Xeon)"}, {"method": "PBEsol", "program": "VASP 6.6.1", "values": {"volume": 25.38, "a": 5.877}, "minus_measured": {"volume": 0.11, "a": 0.008}, "volume_above_measured_percent": 0.4}, {"method": "revPBE", "program": "our DFT code", "values": {"volume": 27.02, "a": 6.001}, "minus_measured": {"volume": 1.75, "a": 0.132}, "volume_above_measured_percent": 6.9, "vCPU_hours": 0.01, "longest_run": "Our DFT code, revPBE relaxation (2 atoms, 7×7×7 k-mesh, 4 steps): 3 s on 4 vCPUs (Intel Xeon)"}, {"method": "RPBE", "program": "our DFT code", "values": {"volume": 27.22, "a": 6.017}, "minus_measured": {"volume": 1.95, "a": 0.148}, "volume_above_measured_percent": 7.7, "vCPU_hours": 0.0089, "longest_run": "Our DFT code, RPBE relaxation (2 atoms, 7×7×7 k-mesh, 5 steps): 3 s on 4 vCPUs (Intel Xeon)"}, {"method": "PBEsol, at 300 K with vibrations, on the crystal relaxed again in that", "program": "Our DFT code; the learned potential PET-OMAD; the learned potential PET-MAD; the learned potential PET-OMat", "relaxed_again_from": "r²SCAN+rVV10", "calculation": "quasi-harmonic phonons", "notes": ["Learned potentials only chose its wavevectors and screened its stability."], "values": {"volume": 25.54}, "details": {"volume": "and 25.38 without them"}, "minus_measured": {"volume": 0.27}, "vCPU_hours": 2.1, "longest_run": "Our DFT code, PBEsol single point (12 atoms, 200 k-points, 538 eV cutoff): 24 s on 16 vCPUs (Intel Xeon)"}], "GGAs with dispersion forces": [{"method": "BEEF-vdW", "program": "VASP 6.6.1", "values": {"volume": 26.74, "a": 5.981}, "minus_measured": {"volume": 1.47, "a": 0.112}, "volume_above_measured_percent": 5.8}, {"method": "optB86b-vdW", "program": "VASP 6.6.1", "values": {"volume": 25.92, "a": 5.919}, "minus_measured": {"volume": 0.65, "a": 0.05}, "volume_above_measured_percent": 2.6}, {"method": "optB88-vdW", "program": "VASP 6.6.1", "values": {"volume": 26.33, "a": 5.95}, "minus_measured": {"volume": 1.06, "a": 0.081}, "volume_above_measured_percent": 4.2}, {"method": "PBE+D3", "program": "our DFT code", "values": {"volume": 25.58, "a": 5.893}, "minus_measured": {"volume": 0.31, "a": 0.024}, "volume_above_measured_percent": 1.2, "vCPU_hours": 0.033, "longest_run": "Our DFT code, PBE+D3 relaxation (2 atoms, 7×7×7 k-mesh, 4 steps): 11 s on 4 vCPUs (Intel Xeon)"}, {"method": "rev-vdW-DF2", "program": "VASP 6.6.1", "values": {"volume": 26.01, "a": 5.926}, "minus_measured": {"volume": 0.74, "a": 0.057}, "volume_above_measured_percent": 2.9}, {"method": "revPBE+D3", "program": "our DFT code", "values": {"volume": 25.3, "a": 5.871}, "minus_measured": {"volume": 0.03, "a": 0.002}, "volume_above_measured_percent": 0.1, "vCPU_hours": 0.01, "longest_run": "Our DFT code, revPBE+D3 relaxation (2 atoms, 7×7×7 k-mesh, 4 steps): 3 s on 4 vCPUs (Intel Xeon)"}, {"method": "rVV10", "program": "VASP 6.6.1", "values": {"volume": 26.71, "a": 5.979}, "minus_measured": {"volume": 1.44, "a": 0.11}, "volume_above_measured_percent": 5.7}, {"method": "vdW-DF-cx", "program": "VASP 6.6.1", "values": {"volume": 25.59, "a": 5.894}, "minus_measured": {"volume": 0.32, "a": 0.025}, "volume_above_measured_percent": 1.3}, {"method": "vdW-DF2", "program": "VASP 6.6.1", "values": {"volume": 28.48, "a": 6.108}, "minus_measured": {"volume": 3.21, "a": 0.239}, "volume_above_measured_percent": 12.7}, {"method": "vdW-DF3-opt2", "program": "VASP 6.6.1", "values": {"volume": 25.89, "a": 5.917}, "minus_measured": {"volume": 0.62, "a": 0.048}, "volume_above_measured_percent": 2.5}], "meta-GGAs": [{"method": "LAK", "program": "VASP 6.6.1", "values": {"volume": 26.76, "a": 5.982}, "minus_measured": {"volume": 1.49, "a": 0.113}, "volume_above_measured_percent": 5.9}, {"method": "MS2", "program": "VASP 6.6.1", "values": {"volume": 25.74, "a": 5.905}, "minus_measured": {"volume": 0.47, "a": 0.036}, "volume_above_measured_percent": 1.9}, {"method": "revTPSS", "program": "VASP 6.6.1", "values": {"volume": 25.79, "a": 5.909}, "minus_measured": {"volume": 0.52, "a": 0.04}, "volume_above_measured_percent": 2.1}, {"method": "r²SCAN", "program": "our DFT code", "values": {"volume": 25.76, "a": 5.907}, "minus_measured": {"volume": 0.49, "a": 0.038}, "volume_above_measured_percent": 1.9, "vCPU_hours": 0.011, "longest_run": "Our DFT code, r²SCAN relaxation (2 atoms, 6×6×6 k-mesh, 4 steps): 3 s on 4 vCPUs (Intel Xeon)"}, {"method": "r²SCAN", "program": "VASP 6.6.1", "values": {"volume": 25.75, "a": 5.906}, "minus_measured": {"volume": 0.48, "a": 0.037}, "volume_above_measured_percent": 1.9}, {"method": "r²SCAN", "program": "ABINIT 10.8.3", "values": {"volume": 25.75, "a": 5.906}, "minus_measured": {"volume": 0.48, "a": 0.037}, "volume_above_measured_percent": 1.9}, {"method": "r²SCAN+D3", "program": "our DFT code", "values": {"volume": 25.42, "a": 5.881}, "minus_measured": {"volume": 0.15, "a": 0.012}, "volume_above_measured_percent": 0.6, "vCPU_hours": 0.013, "longest_run": "Our DFT code, r²SCAN+D3 single point (2 atoms, 6×6×6 k-mesh, spin-polarised): 3 s on 4 vCPUs (Intel Xeon)"}, {"method": "r²SCAN+D4", "program": "our DFT code", "values": {"volume": 25.51, "a": 5.888}, "minus_measured": {"volume": 0.24, "a": 0.019}, "volume_above_measured_percent": 1.0, "vCPU_hours": 0.011, "longest_run": "Our DFT code, r²SCAN+D4 single point (2 atoms, 6×6×6 k-mesh, spin-polarised): 3 s on 4 vCPUs (Intel Xeon)"}, {"method": "r²SCAN+rVV10", "program": "our DFT code", "values": {"volume": 25.49, "a": 5.886}, "minus_measured": {"volume": 0.22, "a": 0.017}, "volume_above_measured_percent": 0.9, "vCPU_hours": 0.017, "longest_run": "Our DFT code, r²SCAN+rVV10 relaxation (2 atoms, 6×6×6 k-mesh, 4 steps): 5 s on 4 vCPUs (Intel Xeon)"}, {"method": "SCAN", "program": "VASP 6.6.1", "values": {"volume": 25.56, "a": 5.892}, "minus_measured": {"volume": 0.29, "a": 0.023}, "volume_above_measured_percent": 1.2}, {"method": "r²SCAN+rVV10, at 300 K with vibrations", "program": "Our DFT code; the learned potential PET-OMAD; the learned potential PET-MAD; the learned potential PET-OMat", "structure_from": "r²SCAN+rVV10", "calculation": "quasi-harmonic phonons", "notes": ["Learned potentials only chose its wavevectors and screened its stability."], "values": {"volume": 25.63}, "details": {"volume": "and 25.49 without them"}, "minus_measured": {"volume": 0.36}, "vCPU_hours": 7.9, "longest_run": "Our DFT code, r²SCAN+rVV10 single point (12 atoms, 96 k-points): 2.1 min on 16 vCPUs (Intel Xeon)"}], "hybrid functionals": [{"method": "B3LYP", "program": "our DFT code", "values": {"volume": 26.82, "a": 5.986}, "minus_measured": {"volume": 1.55, "a": 0.117}, "volume_above_measured_percent": 6.1, "vCPU_hours": 0.086, "longest_run": "Our DFT code, B3LYP relaxation (2 atoms, 5×5×5 k-mesh, 4 steps): 10 s on 16 vCPUs (Intel Xeon)"}, {"method": "HSE06", "program": "our DFT code", "values": {"volume": 25.69, "a": 5.901}, "minus_measured": {"volume": 0.42, "a": 0.032}, "volume_above_measured_percent": 1.7, "vCPU_hours": 0.1, "longest_run": "Our DFT code, HSE06 relaxation (2 atoms, 5×5×5 k-mesh, 3 steps): 10 s on 16 vCPUs (Intel Xeon)"}, {"method": "HSE06", "program": "VASP 6.6.1", "values": {"volume": 25.72, "a": 5.903}, "minus_measured": {"volume": 0.45, "a": 0.034}, "volume_above_measured_percent": 1.8}, {"method": "HSE06+D3", "program": "our DFT code", "values": {"volume": 24.78, "a": 5.831}, "minus_measured": {"volume": -0.49, "a": -0.038}, "volume_above_measured_percent": -1.9, "vCPU_hours": 0.094, "longest_run": "Our DFT code, HSE06+D3 relaxation (2 atoms, 5×5×5 k-mesh, 4 steps): 8 s on 16 vCPUs (Intel Xeon)"}, {"method": "HSEsol", "program": "our DFT code", "values": {"volume": 25.05, "a": 5.852}, "minus_measured": {"volume": -0.22, "a": -0.017}, "volume_above_measured_percent": -0.9, "vCPU_hours": 0.12, "longest_run": "Our DFT code, HSEsol relaxation (2 atoms, 5×5×5 k-mesh, 4 steps): 16 s on 16 vCPUs (Intel Xeon)"}, {"method": "PBE0", "program": "our DFT code", "values": {"volume": 25.62, "a": 5.896}, "minus_measured": {"volume": 0.35, "a": 0.027}, "volume_above_measured_percent": 1.4, "vCPU_hours": 0.12, "longest_run": "Our DFT code, PBE0 relaxation (2 atoms, 5×5×5 k-mesh, 4 steps): 15 s on 16 vCPUs (Intel Xeon)"}, {"method": "r²SCAN0", "program": "our DFT code", "values": {"volume": 25.34, "a": 5.874}, "minus_measured": {"volume": 0.07, "a": 0.005}, "volume_above_measured_percent": 0.3, "vCPU_hours": 0.11, "longest_run": "Our DFT code, r²SCAN0 relaxation (2 atoms, 5×5×5 k-mesh, 4 steps): 14 s on 16 vCPUs (Intel Xeon)"}, {"method": "r²SCANh", "program": "our DFT code", "values": {"volume": 25.59, "a": 5.893}, "minus_measured": {"volume": 0.32, "a": 0.024}, "volume_above_measured_percent": 1.3, "vCPU_hours": 0.078, "longest_run": "Our DFT code, r²SCANh relaxation (2 atoms, 5×5×5 k-mesh, 4 steps): 8 s on 16 vCPUs (Intel Xeon)"}], "quantum Monte Carlo and coupled clusters": [{"method": "AFQMC", "program": "Our DFT code; VASP 6.6.1", "structure_from": "r²SCAN+rVV10", "calculation": "AFQMC on the volume", "qualified_as": {"volume": "in a supercell of 8 atoms, carried to the infinite crystal by the RPA"}, "uncertainty_of_the_calculation": {"volume": 0.27}, "notes": ["Our DFT code calculated the energy by auxiliary-field quantum Monte Carlo (AFQMC) at 23.06, 25.49 and 28.17 Å³ per atom, in a supercell of 8 atoms at one k-point, with a basis made from PBEsol's orbitals. VASP carried it to the infinite crystal by the random-phase approximation (RPA) on Hartree–Fock orbitals."], "values": {"volume": 25.22}, "minus_measured": {"volume": -0.05}}]}, "without_a_value": [{"methods": ["r²SCAN-L in VASP"], "why": "Our set-up doesn't run it."}, {"methods": ["OFR2 in VASP"], "why": "Our set-up doesn't run it."}]}